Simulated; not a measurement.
{"formula": "SbF3", "space_group": "Ama2", "property": "cell", "units": {"volume": "Å³ per atom", "a": "Å", "b": "Å", "c": "Å"}, "notes": ["The measured volume is a single paper's, mostly at room temperature, and other papers' can differ from it by 1 or 2%.", "A calculated cell leaves out zero-point and thermal expansion, unless its method names them.", "The starting structure is a measured one from the Crystallography Open Database, with 8 atoms in the primitive cell.", "A method without structure_from relaxed the crystal itself. Its time sums all of its runs on this crystal, with any search of magnetic orders. A method with structure_from starts from that ground state, whose runs its time leaves out, and so does one with relaxed_again_from, which then relaxes the crystal by its own method. Runs on elements and free atoms, which many crystals share, are mostly left out too. Machines differ, so like runs' times can differ severalfold. K-points are counted before symmetry."], "notes_on_several_methods": [{"methods": ["MACE-MPA-0 (a learned potential that was trained on PBE), at its own relaxed structure and not DFT's", "PET-MAD (a learned potential that was trained on r²SCAN), at its own relaxed structure and not DFT's", "PET-OMat (a learned potential that was trained on PBE), at its own relaxed structure and not DFT's", "PET-OMATPES (a learned potential that was trained on r²SCAN), at its own relaxed structure and not DFT's"], "note": "If its parts are held together only weakly, the volume can be far off, since the energy then changes little with the gaps between them and no potential has dispersion."}], "measured": [{"quantity": "volume", "value": 16.76, "conditions": "at an unlisted temperature", "source": "Journal of the Chemical Society A: Inorganic, Physical, Theoretical, page 2751, 1970; COD 1527327"}, {"quantity": "a", "value": 7.26, "conditions": "at an unlisted temperature", "source": "Journal of the Chemical Society A: Inorganic, Physical, Theoretical, page 2751, 1970; COD 1527327"}, {"quantity": "b", "value": 7.46, "conditions": "at an unlisted temperature", "source": "Journal of the Chemical Society A: Inorganic, Physical, Theoretical, page 2751, 1970; COD 1527327"}, {"quantity": "c", "value": 4.95, "conditions": "at an unlisted temperature", "source": "Journal of the Chemical Society A: Inorganic, Physical, Theoretical, page 2751, 1970; COD 1527327"}], "calculated": {"learned potentials": [{"method": "MACE-MPA-0 (a learned potential that was trained on PBE), at its own relaxed structure and not DFT's", "program": "UPET 0.3.1; MACE 0.3.16; ASE 3.30", "calculation": "a look by learned potentials", "values": {"volume": 18.83}, "minus_measured": {"volume": 2.07}, "vCPU_hours": 0.72, "longest_run": "The learned potentials MACE-MPA-0, PET-MAD, PET-OMat and PET-OMATPES, relaxation in each (152 atoms): 3.8 min on 4 vCPUs (AMD EPYC)", "time_is_shared_with": ["PET-MAD", "PET-OMATPES", "PET-OMat"]}, {"method": "PET-MAD (a learned potential that was trained on r²SCAN), at its own relaxed structure and not DFT's", "program": "UPET 0.3.1; MACE 0.3.16; ASE 3.30", "calculation": "a look by learned potentials", "values": {"volume": 15.96}, "minus_measured": {"volume": -0.8}, "vCPU_hours": 0.72, "longest_run": "The learned potentials MACE-MPA-0, PET-MAD, PET-OMat and PET-OMATPES, relaxation in each (152 atoms): 3.8 min on 4 vCPUs (AMD EPYC)", "time_is_shared_with": ["PET-OMATPES", "PET-OMat", "MACE-MPA-0"]}, {"method": "PET-OMat (a learned potential that was trained on PBE), at its own relaxed structure and not DFT's", "program": "UPET 0.3.1; MACE 0.3.16; ASE 3.30", "calculation": "a look by learned potentials", "values": {"volume": 17.6}, "minus_measured": {"volume": 0.84}, "vCPU_hours": 0.72, "longest_run": "The learned potentials MACE-MPA-0, PET-MAD, PET-OMat and PET-OMATPES, relaxation in each (152 atoms): 3.8 min on 4 vCPUs (AMD EPYC)", "time_is_shared_with": ["PET-MAD", "PET-OMATPES", "MACE-MPA-0"]}, {"method": "PET-OMATPES (a learned potential that was trained on r²SCAN), at its own relaxed structure and not DFT's", "program": "UPET 0.3.1; MACE 0.3.16; ASE 3.30", "calculation": "a look by learned potentials", "values": {"volume": 15.58}, "minus_measured": {"volume": -1.18}, "vCPU_hours": 0.72, "longest_run": "The learned potentials MACE-MPA-0, PET-MAD, PET-OMat and PET-OMATPES, relaxation in each (152 atoms): 3.8 min on 4 vCPUs (AMD EPYC)", "time_is_shared_with": ["PET-MAD", "PET-OMat", "MACE-MPA-0"]}], "the local density approximation": [{"method": "LDA", "program": "our DFT code", "values": {"volume": 14.28, "a": 7.048, "b": 7.128, "c": 4.549}, "minus_measured": {"volume": -2.48, "a": -0.212, "b": -0.332, "c": -0.401}, "volume_above_measured_percent": -14.8, "vCPU_hours": 0.068, "longest_run": "Our DFT code, LDA relaxation (8 atoms, 96 k-points, 11 steps): 15 s on 4 vCPUs (AMD EPYC)"}], "GGAs": [{"method": "AM05", "program": "VASP 6.6.1", "values": {"volume": 18.18, "a": 6.985, "b": 7.95, "c": 5.239}, "minus_measured": {"volume": 1.42, "a": -0.275, "b": 0.49, "c": 0.289}, "volume_above_measured_percent": 8.5}, {"method": "BLYP", "program": "our DFT code", "values": {"volume": 19.51, "a": 7.18, "b": 8.08, "c": 5.382}, "minus_measured": {"volume": 2.75, "a": -0.08, "b": 0.62, "c": 0.432}, "volume_above_measured_percent": 16.5, "vCPU_hours": 0.078, "longest_run": "Our DFT code, BLYP relaxation (8 atoms, 96 k-points, 11 steps): 18 s on 4 vCPUs (AMD EPYC)"}, {"method": "PBE", "program": "VASP 6.6.1", "values": {"volume": 18.39, "a": 7.114, "b": 7.874, "c": 5.252}, "minus_measured": {"volume": 1.63, "a": -0.146, "b": 0.414, "c": 0.302}, "volume_above_measured_percent": 9.7}, {"method": "PBE", "program": "our DFT code", "values": {"volume": 18.33, "a": 7.136, "b": 7.84, "c": 5.243}, "minus_measured": {"volume": 1.57, "a": -0.124, "b": 0.38, "c": 0.293}, "volume_above_measured_percent": 9.4, "vCPU_hours": 0.083, "longest_run": "Our DFT code, PBE relaxation (8 atoms, 96 k-points, 11 steps): 18 s on 4 vCPUs (AMD EPYC)"}, {"method": "PBEsol", "program": "our DFT code", "values": {"volume": 16.28, "a": 7.031, "b": 7.436, "c": 4.983}, "minus_measured": {"volume": -0.48, "a": -0.229, "b": -0.024, "c": 0.033}, "volume_above_measured_percent": -2.8, "vCPU_hours": 0.06, "longest_run": "Our DFT code, PBEsol relaxation (8 atoms, 96 k-points, 10 steps): 15 s on 4 vCPUs (AMD EPYC)"}, {"method": "PBEsol", "program": "VASP 6.6.1", "values": {"volume": 16.26, "a": 7.03, "b": 7.432, "c": 4.981}, "minus_measured": {"volume": -0.5, "a": -0.23, "b": -0.028, "c": 0.031}, "volume_above_measured_percent": -2.9}, {"method": "revPBE", "program": "our DFT code", "caution": "Some of these results are doubtful; see the notes after them.", "values": {"volume": 22.76, "a": 7.266, "b": 8.875, "c": 5.647}, "minus_measured": {"volume": 6.0, "a": 0.006, "b": 1.415, "c": 0.697}, "volume_above_measured_percent": 35.8, "vCPU_hours": 0.081, "longest_run": "Our DFT code, revPBE relaxation (8 atoms, 96 k-points, 13 steps): 21 s on 4 vCPUs (AMD EPYC)", "notes_on_the_results": {"notes": ["Its layers, chains or molecules are all but unbound in this functional, so its volume probably depends on where the relaxation stopped."]}}, {"method": "RPBE", "program": "our DFT code", "caution": "Some of these results are doubtful; see the notes after them.", "values": {"volume": 22.78, "a": 7.391, "b": 8.726, "c": 5.651}, "minus_measured": {"volume": 6.02, "a": 0.131, "b": 1.266, "c": 0.701}, "volume_above_measured_percent": 35.9, "vCPU_hours": 0.083, "longest_run": "Our DFT code, RPBE relaxation (8 atoms, 96 k-points, 12 steps): 23 s on 4 vCPUs (AMD EPYC)", "notes_on_the_results": {"notes": ["Its layers, chains or molecules are all but unbound in this functional, so its volume probably depends on where the relaxation stopped."]}}], "GGAs with dispersion forces": [{"method": "BEEF-vdW", "program": "VASP 6.6.1", "values": {"volume": 18.75, "a": 7.337, "b": 7.817, "c": 5.23}, "minus_measured": {"volume": 1.99, "a": 0.077, "b": 0.357, "c": 0.28}, "volume_above_measured_percent": 11.9}, {"method": "optB86b-vdW", "program": "VASP 6.6.1", "values": {"volume": 15.98, "a": 7.188, "b": 7.364, "c": 4.831}, "minus_measured": {"volume": -0.78, "a": -0.072, "b": -0.096, "c": -0.119}, "volume_above_measured_percent": -4.6}, {"method": "optB88-vdW", "program": "VASP 6.6.1", "values": {"volume": 15.98, "a": 7.209, "b": 7.363, "c": 4.817}, "minus_measured": {"volume": -0.78, "a": -0.051, "b": -0.097, "c": -0.133}, "volume_above_measured_percent": -4.6}, {"method": "PBE+D3", "program": "our DFT code", "values": {"volume": 16.6, "a": 7.154, "b": 7.458, "c": 4.978}, "minus_measured": {"volume": -0.16, "a": -0.106, "b": -0.002, "c": 0.028}, "volume_above_measured_percent": -0.9, "vCPU_hours": 0.069, "longest_run": "Our DFT code, PBE+D3 relaxation (8 atoms, 96 k-points, 10 steps): 14 s on 4 vCPUs (AMD EPYC)"}, {"method": "rev-vdW-DF2", "program": "VASP 6.6.1", "values": {"volume": 16.24, "a": 7.183, "b": 7.404, "c": 4.885}, "minus_measured": {"volume": -0.52, "a": -0.077, "b": -0.056, "c": -0.065}, "volume_above_measured_percent": -3.1}, {"method": "revPBE+D3", "program": "our DFT code", "values": {"volume": 17.04, "a": 7.241, "b": 7.528, "c": 5.001}, "minus_measured": {"volume": 0.28, "a": -0.019, "b": 0.068, "c": 0.051}, "volume_above_measured_percent": 1.7, "vCPU_hours": 0.077, "longest_run": "Our DFT code, revPBE+D3 relaxation (8 atoms, 96 k-points, 10 steps): 16 s on 4 vCPUs (AMD EPYC)"}, {"method": "rVV10", "program": "VASP 6.6.1", "values": {"volume": 15.81, "a": 7.217, "b": 7.353, "c": 4.768}, "minus_measured": {"volume": -0.95, "a": -0.043, "b": -0.107, "c": -0.182}, "volume_above_measured_percent": -5.6}, {"method": "vdW-DF-cx", "program": "VASP 6.6.1", "values": {"volume": 16.43, "a": 7.139, "b": 7.45, "c": 4.943}, "minus_measured": {"volume": -0.33, "a": -0.121, "b": -0.01, "c": -0.007}, "volume_above_measured_percent": -1.9}, {"method": "vdW-DF2", "program": "VASP 6.6.1", "values": {"volume": 17.29, "a": 7.306, "b": 7.555, "c": 5.011}, "minus_measured": {"volume": 0.53, "a": 0.046, "b": 0.095, "c": 0.061}, "volume_above_measured_percent": 3.2}, {"method": "vdW-DF3-opt2", "program": "VASP 6.6.1", "values": {"volume": 15.88, "a": 7.178, "b": 7.346, "c": 4.818}, "minus_measured": {"volume": -0.88, "a": -0.082, "b": -0.114, "c": -0.132}, "volume_above_measured_percent": -5.2}], "meta-GGAs": [{"method": "LAK", "program": "VASP 6.6.1", "values": {"volume": 16.13, "a": 7.336, "b": 7.409, "c": 4.748}, "minus_measured": {"volume": -0.63, "a": 0.076, "b": -0.051, "c": -0.202}, "volume_above_measured_percent": -3.7}, {"method": "MS2", "program": "VASP 6.6.1", "values": {"volume": 16.37, "a": 7.135, "b": 7.457, "c": 4.924}, "minus_measured": {"volume": -0.39, "a": -0.125, "b": -0.003, "c": -0.026}, "volume_above_measured_percent": -2.3}, {"method": "OFR2", "program": "VASP 6.6.1", "values": {"volume": 16.01, "a": 7.147, "b": 7.374, "c": 4.862}, "minus_measured": {"volume": -0.75, "a": -0.113, "b": -0.086, "c": -0.088}, "volume_above_measured_percent": -4.4}, {"method": "revTPSS", "program": "VASP 6.6.1", "values": {"volume": 17.63, "a": 7.048, "b": 7.782, "c": 5.144}, "minus_measured": {"volume": 0.87, "a": -0.212, "b": 0.322, "c": 0.194}, "volume_above_measured_percent": 5.2}, {"method": "r²SCAN", "program": "our DFT code", "values": {"volume": 16.41, "a": 7.213, "b": 7.434, "c": 4.897}, "minus_measured": {"volume": -0.35, "a": -0.047, "b": -0.026, "c": -0.053}, "volume_above_measured_percent": -2.1, "vCPU_hours": 0.097, "longest_run": "Our DFT code, r²SCAN relaxation (8 atoms, 96 k-points, 9 steps): 18 s on 4 vCPUs (AMD EPYC)"}, {"method": "r²SCAN", "program": "VASP 6.6.1", "values": {"volume": 16.37, "a": 7.216, "b": 7.429, "c": 4.885}, "minus_measured": {"volume": -0.39, "a": -0.044, "b": -0.031, "c": -0.065}, "volume_above_measured_percent": -2.3}, {"method": "r²SCAN", "program": "ABINIT 10.8.3", "values": {"volume": 16.45, "a": 7.207, "b": 7.433, "c": 4.912}, "minus_measured": {"volume": -0.31, "a": -0.053, "b": -0.027, "c": -0.038}, "volume_above_measured_percent": -1.9}, {"method": "r²SCAN+D3", "program": "our DFT code", "values": {"volume": 15.88, "a": 7.203, "b": 7.342, "c": 4.804}, "minus_measured": {"volume": -0.88, "a": -0.057, "b": -0.118, "c": -0.146}, "volume_above_measured_percent": -5.2, "vCPU_hours": 0.08, "longest_run": "Our DFT code, r²SCAN+D3 relaxation (8 atoms, 96 k-points, 10 steps): 21 s on 4 vCPUs (AMD EPYC)"}, {"method": "r²SCAN+D4", "program": "our DFT code", "values": {"volume": 15.94, "a": 7.206, "b": 7.352, "c": 4.814}, "minus_measured": {"volume": -0.82, "a": -0.054, "b": -0.108, "c": -0.136}, "volume_above_measured_percent": -4.9, "vCPU_hours": 0.074, "longest_run": "Our DFT code, r²SCAN+D4 relaxation (8 atoms, 96 k-points, 9 steps): 16 s on 4 vCPUs (AMD EPYC)"}, {"method": "r²SCAN+rVV10", "program": "our DFT code", "values": {"volume": 15.52, "a": 7.207, "b": 7.296, "c": 4.722}, "minus_measured": {"volume": -1.24, "a": -0.053, "b": -0.164, "c": -0.228}, "volume_above_measured_percent": -7.4, "vCPU_hours": 0.092, "longest_run": "Our DFT code, r²SCAN+rVV10 relaxation (8 atoms, 96 k-points, 10 steps): 20 s on 4 vCPUs (AMD EPYC)"}, {"method": "r²SCAN-L", "program": "VASP 6.6.1", "values": {"volume": 16.61, "a": 7.258, "b": 7.471, "c": 4.901}, "minus_measured": {"volume": -0.15, "a": -0.002, "b": 0.011, "c": -0.049}, "volume_above_measured_percent": -0.9}, {"method": "SCAN", "program": "VASP 6.6.1", "values": {"volume": 15.95, "a": 7.207, "b": 7.352, "c": 4.817}, "minus_measured": {"volume": -0.81, "a": -0.053, "b": -0.108, "c": -0.133}, "volume_above_measured_percent": -4.8}], "hybrid functionals": [{"method": "B3LYP", "program": "our DFT code", "values": {"volume": 18.49, "a": 7.205, "b": 7.83, "c": 5.244}, "minus_measured": {"volume": 1.73, "a": -0.055, "b": 0.37, "c": 0.294}, "volume_above_measured_percent": 10.4, "vCPU_hours": 0.3, "longest_run": "Our DFT code, B3LYP relaxation (8 atoms, 32 k-points, 10 steps): 26 s on 16 vCPUs (AMD EPYC)"}, {"method": "HSE06", "program": "our DFT code", "values": {"volume": 17.9, "a": 7.17, "b": 7.728, "c": 5.168}, "minus_measured": {"volume": 1.14, "a": -0.09, "b": 0.268, "c": 0.218}, "volume_above_measured_percent": 6.8, "vCPU_hours": 0.26, "longest_run": "Our DFT code, HSE06 relaxation (8 atoms, 32 k-points, 10 steps): 19 s on 16 vCPUs (AMD EPYC)"}, {"method": "HSE06", "program": "VASP 6.6.1", "values": {"volume": 17.86, "a": 7.166, "b": 7.742, "c": 5.151}, "minus_measured": {"volume": 1.1, "a": -0.094, "b": 0.282, "c": 0.201}, "volume_above_measured_percent": 6.6}, {"method": "HSE06+D3", "program": "our DFT code", "values": {"volume": 16.23, "a": 7.147, "b": 7.375, "c": 4.925}, "minus_measured": {"volume": -0.53, "a": -0.113, "b": -0.085, "c": -0.025}, "volume_above_measured_percent": -3.2, "vCPU_hours": 0.24, "longest_run": "Our DFT code, r²SCAN+rVV10 relaxation (8 atoms, 96 k-points, 10 steps): 20 s on 4 vCPUs (AMD EPYC)"}, {"method": "HSEsol", "program": "our DFT code", "values": {"volume": 16.38, "a": 7.052, "b": 7.451, "c": 4.986}, "minus_measured": {"volume": -0.38, "a": -0.208, "b": -0.009, "c": 0.036}, "volume_above_measured_percent": -2.3, "vCPU_hours": 0.49, "longest_run": "Our DFT code, HSEsol relaxation (8 atoms, 32 k-points, 8 steps): 68 s on 16 vCPUs (AMD EPYC)"}, {"method": "PBE0", "program": "our DFT code", "values": {"volume": 17.82, "a": 7.165, "b": 7.725, "c": 5.153}, "minus_measured": {"volume": 1.06, "a": -0.095, "b": 0.265, "c": 0.203}, "volume_above_measured_percent": 6.4, "vCPU_hours": 0.35, "longest_run": "Our DFT code, PBE0 relaxation (8 atoms, 32 k-points, 9 steps): 47 s on 16 vCPUs (Intel Xeon)"}, {"method": "r²SCAN0", "program": "our DFT code", "values": {"volume": 16.43, "a": 7.187, "b": 7.454, "c": 4.908}, "minus_measured": {"volume": -0.33, "a": -0.073, "b": -0.006, "c": -0.042}, "volume_above_measured_percent": -1.9, "vCPU_hours": 0.3, "longest_run": "Our DFT code, r²SCAN0 single point with band energies (8 atoms, 63 k-points, bands at 3 k-points): 23 s on 16 vCPUs (Intel Xeon)"}, {"method": "r²SCANh", "program": "our DFT code", "values": {"volume": 16.4, "a": 7.203, "b": 7.435, "c": 4.899}, "minus_measured": {"volume": -0.36, "a": -0.057, "b": -0.025, "c": -0.051}, "volume_above_measured_percent": -2.1, "vCPU_hours": 0.2, "longest_run": "Our DFT code, r²SCAN relaxation (8 atoms, 96 k-points, 9 steps): 18 s on 4 vCPUs (AMD EPYC)"}]}}